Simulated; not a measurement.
{"formula": "Pt", "space_group": "Fm-3m", "property": "heat capacity and entropy", "units": {"heat capacity": "J/(K·mol of atoms)", "standard entropy": "J/(K·mol of atoms)"}, "notes": ["A measured heat capacity is at constant pressure, and so tends to lie above one at constant volume. It also includes any share of the spins and of the conduction electrons.", "A measured entropy includes any share of the spins and of the conduction electrons, and what expansion adds, which a value at a fixed volume leaves out.", "The starting structure is a measured one from the Crystallography Open Database, with 1 atom in the primitive cell.", "A method without structure_from relaxed the crystal itself. Its time sums all of its runs on this crystal, with any search of magnetic orders. A method with structure_from starts from that ground state, whose runs its time leaves out, and so does one with relaxed_again_from, which then relaxes the crystal by its own method. Runs on elements and free atoms, which many crystals share, are mostly left out too. Machines differ, so like runs' times can differ severalfold. K-points are counted before symmetry."], "measured": [{"quantity": "heat capacity", "value": 25.9, "conditions": "at 298 K", "source": "quoted by the CRC Handbook of Chemistry and Physics, 2000"}, {"quantity": "standard entropy", "value": 41.6, "conditions": "at 298 K", "source": "quoted by the CRC Handbook of Chemistry and Physics, 2000"}], "calculated": {"learned potentials": [{"method": "PET-MAD, quasi-harmonic to first order, at constant pressure, on a structure that the potential relaxed and DFT didn't, at 300 K", "program": "the learned potential PET-MAD", "relaxed_again_from": "r²SCAN", "calculation": "quasi-harmonic phonons in a learned potential", "values": {"heat capacity": 25.3}, "minus_measured": {"heat capacity": -0.6}, "vCPU_hours": 0.053, "longest_run": "The learned potential PET-MAD, relaxation, and quasi-harmonic phonons in supercells (1-atom unit cell): 35 s on 4 vCPUs (AMD EPYC)"}, {"method": "PET-OMAD, quasi-harmonic to first order, at constant pressure, on a structure that the potential relaxed and DFT didn't, at 300 K", "program": "the learned potential PET-OMAD", "relaxed_again_from": "r²SCAN", "calculation": "quasi-harmonic phonons in a learned potential", "values": {"heat capacity": 24.7}, "minus_measured": {"heat capacity": -1.2}, "vCPU_hours": 0.039, "longest_run": "The learned potential PET-OMAD, relaxation, and quasi-harmonic phonons in supercells (1-atom unit cell): 25 s on 4 vCPUs (AMD EPYC)"}, {"method": "PET-OMat, quasi-harmonic to first order, at constant pressure, on a structure that the potential relaxed and DFT didn't, at 300 K", "program": "the learned potential PET-OMat", "relaxed_again_from": "r²SCAN", "calculation": "quasi-harmonic phonons in a learned potential", "values": {"heat capacity": 25.0}, "minus_measured": {"heat capacity": -0.9}, "vCPU_hours": 0.04, "longest_run": "The learned potential PET-OMat, relaxation, and quasi-harmonic phonons in supercells (1-atom unit cell): 26 s on 4 vCPUs (AMD EPYC)"}], "GGAs": [{"method": "PBEsol, quasi-harmonic to first order, at constant pressure, with the electrons' part, if any, at 300 K, on the crystal relaxed again in that", "program": "The DFT code; the learned potential PET-OMAD; the learned potential PET-MAD; the learned potential PET-OMat", "relaxed_again_from": "r²SCAN", "calculation": "quasi-harmonic phonons", "notes": ["Learned potentials only chose its wavevectors and screened its stability."], "values": {"heat capacity": 25.9}, "minus_measured": {"heat capacity": 0.0}, "vCPU_hours": 0.38, "longest_run": "PBEsol single point (6 atoms, 288 k-points, 537 eV cutoff): 16 s on 4 vCPUs (Intel Xeon)"}], "meta-GGAs": [{"method": "r²SCAN, quasi-harmonic to first order, at constant pressure, with the electrons' part, if any, at 300 K", "program": "The DFT code; the learned potential PET-OMAD; the learned potential PET-MAD; the learned potential PET-OMat", "structure_from": "r²SCAN", "calculation": "quasi-harmonic phonons", "notes": ["Learned potentials only chose its wavevectors and screened its stability."], "values": {"heat capacity": 26.1}, "minus_measured": {"heat capacity": 0.2}, "vCPU_hours": 0.94, "longest_run": "r²SCAN single point (6 atoms, 288 k-points): 54 s on 4 vCPUs (AMD EPYC)"}]}}